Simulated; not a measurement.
{"formula": "ZnCO3", "space_group": "R-3c", "property": "formation and cohesive energy", "units": {"formation energy": "eV per atom", "cohesive energy": "eV per atom"}, "notes": ["A measured enthalpy of formation is usually for about 298 K, and from the elements in their standard states. It includes zero-point motion and the heat that the compound and its elements take up from 0 K, which a calculated formation energy leaves out.", "The measured volume is a single paper's, mostly at room temperature, and other papers' can differ from it by 1 or 2%.", "The starting structure is a measured one from the Crystallography Open Database, with 10 atoms in the primitive cell.", "A method without structure_from relaxed the crystal itself. Its time sums all of its runs on this crystal, with any search of magnetic orders. A method with structure_from starts from that ground state, whose runs its time leaves out, and so does one with relaxed_again_from, which then relaxes the crystal by its own method. Runs on elements and free atoms, which many crystals share, are mostly left out too. Machines differ, so like runs' times can differ severalfold. K-points are counted before symmetry."], "measured": [{"quantity": "enthalpy of formation", "value": -1.697, "conditions": "at 298.15 K, from solubility and the standard entropy, taken here to be of the form with space group R-3c", "source": "Preis et al., Journal of Solution Chemistry, 2000"}, {"quantity": "cohesive energy", "value": 5.0, "conditions": "as an enthalpy, which we made from the first enthalpy of formation above and the elements' measured enthalpies of atomisation at 298 K", "source": "for the elements, Cox et al., CODATA Key Values for Thermodynamics, 1989", "remark": "Vibrations, and the free atoms' spin–orbit coupling, usually put such a value below the cohesive energy that is calculated without them, most of all with light or with heavy elements."}], "calculated": {"learned potentials": [{"method": "MACE-MPA-0 (a learned potential that was trained on PBE), at its own relaxed structure and not DFT's", "program": "UPET 0.3.1; MACE 0.3.16; ASE 3.30", "values": {"formation energy": -1.338}, "minus_measured": {"formation energy": 0.359}, "vCPU_hours": 0.46, "longest_run": "The learned potentials MACE-MPA-0, PET-MAD, PET-OMat and PET-OMATPES, relaxation in each (8 atoms): 48 s on 4 vCPUs (AMD EPYC)", "time_is_shared_with": ["PET-MAD", "PET-OMATPES", "PET-OMat"]}, {"method": "PET-MAD (a learned potential that was trained on r²SCAN), at its own relaxed structure and not DFT's", "program": "UPET 0.3.1; MACE 0.3.16; ASE 3.30", "values": {"formation energy": -1.582}, "minus_measured": {"formation energy": 0.115}, "vCPU_hours": 0.46, "longest_run": "The learned potentials MACE-MPA-0, PET-MAD, PET-OMat and PET-OMATPES, relaxation in each (8 atoms): 48 s on 4 vCPUs (AMD EPYC)", "time_is_shared_with": ["PET-OMATPES", "PET-OMat", "MACE-MPA-0"]}, {"method": "PET-OMat (a learned potential that was trained on PBE), at its own relaxed structure and not DFT's", "program": "UPET 0.3.1; MACE 0.3.16; ASE 3.30", "values": {"formation energy": -1.402}, "minus_measured": {"formation energy": 0.295}, "vCPU_hours": 0.46, "longest_run": "The learned potentials MACE-MPA-0, PET-MAD, PET-OMat and PET-OMATPES, relaxation in each (8 atoms): 48 s on 4 vCPUs (AMD EPYC)", "time_is_shared_with": ["PET-MAD", "PET-OMATPES", "MACE-MPA-0"]}, {"method": "PET-OMATPES (a learned potential that was trained on r²SCAN), at its own relaxed structure and not DFT's", "program": "UPET 0.3.1; MACE 0.3.16; ASE 3.30", "values": {"formation energy": -1.54}, "minus_measured": {"formation energy": 0.157}, "vCPU_hours": 0.46, "longest_run": "The learned potentials MACE-MPA-0, PET-MAD, PET-OMat and PET-OMATPES, relaxation in each (8 atoms): 48 s on 4 vCPUs (AMD EPYC)", "time_is_shared_with": ["PET-MAD", "PET-OMat", "MACE-MPA-0"]}], "the local density approximation": [{"method": "LDA", "program": "our DFT code", "notes": ["Its PAW files were made for PBE, and in tests two programs' LDA formation energies typically differed by 0.01 eV per atom, and by 0.02 in oxides."], "values": {"formation energy": -1.719}, "minus_measured": {"formation energy": -0.022}, "volume_above_measured_percent": -5.1, "vCPU_hours": 0.02, "longest_run": "Our DFT code, LDA relaxation (10 atoms, 100 k-points, 5 steps): 5 s on 4 vCPUs (AMD EPYC)"}], "GGAs": [{"method": "BLYP", "program": "our DFT code", "values": {"formation energy": -1.404}, "minus_measured": {"formation energy": 0.293}, "volume_above_measured_percent": 7.5, "vCPU_hours": 0.022, "longest_run": "Our DFT code, BLYP relaxation (10 atoms, 100 k-points, 8 steps): 9 s on 4 vCPUs (AMD EPYC)"}, {"method": "PBE", "program": "VASP 6.6.1", "values": {"formation energy": -1.401}, "minus_measured": {"formation energy": 0.296}, "volume_above_measured_percent": 4.1}, {"method": "PBE", "program": "our DFT code", "values": {"formation energy": -1.403}, "minus_measured": {"formation energy": 0.294}, "volume_above_measured_percent": 4.1, "vCPU_hours": 0.021, "longest_run": "Our DFT code, PBE relaxation (10 atoms, 100 k-points, 7 steps): 7 s on 4 vCPUs (AMD EPYC)"}, {"method": "PBEsol", "program": "our DFT code", "values": {"formation energy": -1.491}, "minus_measured": {"formation energy": 0.206}, "volume_above_measured_percent": -0.9, "vCPU_hours": 0.018, "longest_run": "Our DFT code, PBEsol relaxation (10 atoms, 100 k-points, 4 steps): 4 s on 4 vCPUs (AMD EPYC)"}, {"method": "PBEsol", "program": "VASP 6.6.1", "values": {"formation energy": -1.49}, "minus_measured": {"formation energy": 0.207}, "volume_above_measured_percent": -0.7}, {"method": "revPBE", "program": "our DFT code", "values": {"formation energy": -1.272}, "minus_measured": {"formation energy": 0.425}, "volume_above_measured_percent": 7.6, "vCPU_hours": 0.023, "longest_run": "Our DFT code, revPBE relaxation (10 atoms, 100 k-points, 8 steps): 9 s on 4 vCPUs (AMD EPYC)"}, {"method": "RPBE", "program": "our DFT code", "values": {"formation energy": -1.267}, "minus_measured": {"formation energy": 0.43}, "volume_above_measured_percent": 8.9, "vCPU_hours": 0.026, "longest_run": "Our DFT code, RPBE relaxation (10 atoms, 100 k-points, 9 steps): 10 s on 4 vCPUs (AMD EPYC)"}], "GGAs with dispersion forces": [{"method": "BEEF-vdW", "program": "VASP 6.6.1", "values": {"formation energy": -1.408}, "minus_measured": {"formation energy": 0.289}, "volume_above_measured_percent": 5.6}, {"method": "optB86b-vdW", "program": "VASP 6.6.1", "values": {"formation energy": -1.539}, "minus_measured": {"formation energy": 0.158}, "volume_above_measured_percent": 0.8}, {"method": "optB88-vdW", "program": "VASP 6.6.1", "values": {"formation energy": -1.572}, "minus_measured": {"formation energy": 0.125}, "volume_above_measured_percent": 1.7}, {"method": "PBE+D3", "program": "our DFT code", "values": {"formation energy": -1.443}, "minus_measured": {"formation energy": 0.254}, "volume_above_measured_percent": 2.0, "vCPU_hours": 0.02, "longest_run": "Our DFT code, PBE+D3 relaxation (10 atoms, 100 k-points, 5 steps): 5 s on 4 vCPUs (AMD EPYC)"}, {"method": "rev-vdW-DF2", "program": "VASP 6.6.1", "values": {"formation energy": -1.525}, "minus_measured": {"formation energy": 0.172}, "volume_above_measured_percent": 1.2}, {"method": "revPBE+D3", "program": "our DFT code", "values": {"formation energy": -1.353}, "minus_measured": {"formation energy": 0.344}, "volume_above_measured_percent": 2.8, "vCPU_hours": 0.022, "longest_run": "Our DFT code, revPBE+D3 relaxation (10 atoms, 100 k-points, 5 steps): 5 s on 4 vCPUs (AMD EPYC)"}, {"method": "rVV10", "program": "VASP 6.6.1", "values": {"formation energy": -1.534}, "minus_measured": {"formation energy": 0.163}, "volume_above_measured_percent": 3.4}, {"method": "vdW-DF-cx", "program": "VASP 6.6.1", "values": {"formation energy": -1.5}, "minus_measured": {"formation energy": 0.197}, "volume_above_measured_percent": -0.2}, {"method": "vdW-DF2", "program": "VASP 6.6.1", "values": {"formation energy": -1.53}, "minus_measured": {"formation energy": 0.167}, "volume_above_measured_percent": 8.3}, {"method": "vdW-DF3-opt2", "program": "VASP 6.6.1", "values": {"formation energy": -1.556}, "minus_measured": {"formation energy": 0.141}, "volume_above_measured_percent": 0.4}, {"method": "BEEF-vdW, with its ensemble's spread", "program": "VASP 6.6.1", "relaxed_again_from": "r²SCAN", "uncertainty_of_the_calculation": {"formation energy": 0.15}, "values": {"formation energy": -1.408}, "minus_measured": {"formation energy": 0.289}}], "meta-GGAs": [{"method": "LAK", "program": "VASP 6.6.1", "values": {"formation energy": -1.642}, "minus_measured": {"formation energy": 0.055}, "volume_above_measured_percent": 1.6}, {"method": "MS2", "program": "VASP 6.6.1", "values": {"formation energy": -1.398}, "minus_measured": {"formation energy": 0.299}, "volume_above_measured_percent": -1.0}, {"method": "revTPSS", "program": "VASP 6.6.1", "notes": ["In our tests this functional took one or more elements, which it isn't run on, to energies that seem too low by over 0.1 eV per atom. A compound could do the same."], "values": {"formation energy": -1.373}, "minus_measured": {"formation energy": 0.324}, "volume_above_measured_percent": 1.0}, {"method": "r²SCAN", "program": "our DFT code", "values": {"formation energy": -1.574, "cohesive energy": 5.1}, "minus_measured": {"formation energy": 0.123, "cohesive energy": 0.1}, "volume_above_measured_percent": -0.5, "vCPU_hours": 0.03, "longest_run": "Our DFT code, r²SCAN single point (10 atoms, 100 k-points, spin-polarised): 7 s on 4 vCPUs (AMD EPYC)"}, {"method": "r²SCAN", "program": "VASP 6.6.1", "values": {"formation energy": -1.569, "cohesive energy": 5.07}, "minus_measured": {"formation energy": 0.128, "cohesive energy": 0.07}, "volume_above_measured_percent": -0.4}, {"method": "r²SCAN", "program": "ABINIT 10.8.3", "notes": ["With this program's PAW files, the formation energies of some oxides, nitrides and fluorides lay 0.04 to 0.07 eV per atom from another program's in tests."], "values": {"formation energy": -1.568}, "minus_measured": {"formation energy": 0.129}, "volume_above_measured_percent": -0.5}, {"method": "r²SCAN+D3", "program": "our DFT code", "values": {"formation energy": -1.592}, "minus_measured": {"formation energy": 0.105}, "volume_above_measured_percent": -1.4, "vCPU_hours": 0.032, "longest_run": "Our DFT code, r²SCAN+D3 single point (10 atoms, 100 k-points, spin-polarised): 7 s on 4 vCPUs (AMD EPYC)"}, {"method": "r²SCAN+D4", "program": "our DFT code", "values": {"formation energy": -1.608}, "minus_measured": {"formation energy": 0.089}, "volume_above_measured_percent": -1.5, "vCPU_hours": 0.036, "longest_run": "Our DFT code, r²SCAN+D4 relaxation (10 atoms, 100 k-points, 6 steps): 11 s on 4 vCPUs (AMD EPYC)"}, {"method": "r²SCAN+rVV10", "program": "our DFT code", "values": {"formation energy": -1.623, "cohesive energy": 5.21}, "minus_measured": {"formation energy": 0.074, "cohesive energy": 0.21}, "volume_above_measured_percent": -1.7, "vCPU_hours": 0.059, "longest_run": "Our DFT code, r²SCAN+rVV10 relaxation (10 atoms, 100 k-points, 6 steps): 18 s on 4 vCPUs (AMD EPYC)"}, {"method": "SCAN", "program": "VASP 6.6.1", "values": {"formation energy": -1.586}, "minus_measured": {"formation energy": 0.111}, "volume_above_measured_percent": -1.4}], "hybrid functionals": [{"method": "B3LYP", "program": "our DFT code", "values": {"formation energy": -1.535}, "minus_measured": {"formation energy": 0.162}, "volume_above_measured_percent": 3.5, "vCPU_hours": 0.13, "longest_run": "Our DFT code, B3LYP relaxation (10 atoms, 50 k-points, 6 steps): 12 s on 16 vCPUs (AMD EPYC)"}, {"method": "HSE06", "program": "our DFT code", "values": {"formation energy": -1.51}, "minus_measured": {"formation energy": 0.187}, "volume_above_measured_percent": 0.8, "vCPU_hours": 0.22, "longest_run": "Our DFT code, HSE06 relaxation (10 atoms, 50 k-points, 4 steps): 29 s on 16 vCPUs (Intel Xeon)"}, {"method": "HSE06", "program": "VASP 6.6.1", "values": {"formation energy": -1.503}, "minus_measured": {"formation energy": 0.194}, "volume_above_measured_percent": 0.8}, {"method": "HSE06+D3", "program": "our DFT code", "values": {"formation energy": -1.535}, "minus_measured": {"formation energy": 0.162}, "volume_above_measured_percent": -0.9, "vCPU_hours": 0.28, "longest_run": "Our DFT code, HSE06 single point with band energies (10 atoms, 4×4×4 k-mesh, bands at 2 k-points): 27 s on 16 vCPUs (Intel Xeon)"}, {"method": "HSEsol", "program": "our DFT code", "values": {"formation energy": -1.584}, "minus_measured": {"formation energy": 0.113}, "volume_above_measured_percent": -2.7, "vCPU_hours": 0.25, "longest_run": "Our DFT code, HSEsol relaxation (10 atoms, 50 k-points, 4 steps): 39 s on 16 vCPUs (Intel Xeon)"}, {"method": "PBE0", "program": "our DFT code", "values": {"formation energy": -1.516}, "minus_measured": {"formation energy": 0.181}, "volume_above_measured_percent": 0.6, "vCPU_hours": 0.15, "longest_run": "Our DFT code, PBE0 relaxation (10 atoms, 50 k-points, 6 steps): 12 s on 16 vCPUs (AMD EPYC)"}, {"method": "r²SCAN0", "program": "our DFT code", "values": {"formation energy": -1.638}, "minus_measured": {"formation energy": 0.059}, "volume_above_measured_percent": -2.0, "vCPU_hours": 0.13, "longest_run": "Our DFT code, r²SCAN0 relaxation (10 atoms, 50 k-points, 6 steps): 12 s on 16 vCPUs (AMD EPYC)"}, {"method": "r²SCANh", "program": "our DFT code", "values": {"formation energy": -1.6}, "minus_measured": {"formation energy": 0.097}, "volume_above_measured_percent": -1.2, "vCPU_hours": 0.11, "longest_run": "Our DFT code, r²SCANh relaxation (10 atoms, 50 k-points, 6 steps): 10 s on 16 vCPUs (AMD EPYC)"}], "the RPA": [{"method": "RPA", "program": "VASP 6.6.1", "structure_from": "r²SCAN", "uncertainty_of_the_calculation": {"formation energy": 0.03, "cohesive energy": 0.05}, "notes": ["The RPA's orbitals, r²SCAN's and not PBEsol's, were chosen here partly because they matched measured energies and volumes slightly better, in tests that may have included this crystal."], "values": {"formation energy": -1.61, "cohesive energy": 4.73}, "minus_measured": {"formation energy": 0.09, "cohesive energy": -0.27}}], "quantum Monte Carlo and coupled clusters": [{"method": "AFQMC", "program": "Our DFT code; VASP 6.6.1", "structure_from": "r²SCAN", "uncertainty_of_the_calculation": {"cohesive energy": 0.09}, "notes": ["Our DFT code calculated the energy by auxiliary-field quantum Monte Carlo (AFQMC) for the structure that r²SCAN relaxed, in a supercell of 10 atoms at one k-point, with a basis made from PBEsol's orbitals. VASP carried it to the infinite crystal by the random-phase approximation (RPA) on Hartree–Fock orbitals."], "values": {"cohesive energy": 5.04}, "minus_measured": {"cohesive energy": 0.04}}, {"method": "diffusion Monte Carlo", "program": "QMCPACK 4.4.0; Quantum ESPRESSO 7.5", "structure_from": "r²SCAN", "uncertainty_of_the_calculation": {"cohesive energy": 0.09}, "values": {"cohesive energy": 5.0}, "minus_measured": {"cohesive energy": 0.0}}]}, "without_a_value": [{"methods": ["AM05 in VASP"], "why": "It ran, and gave no value of this that we count. Its report says: Elemental C couldn't be calculated in AM05, so there is no formation energy."}, {"methods": ["r²SCAN-L in VASP"], "why": "Our set-up doesn't run it."}, {"methods": ["OFR2 in VASP"], "why": "Our set-up doesn't run it."}]}